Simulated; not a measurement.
{"formula": "Cs2Hg6S7", "space_group": "P4_2nm", "property": "cell", "units": {"volume": "Å³ per atom", "a": "Å", "c": "Å"}, "notes": ["The measured volume is a single paper's, mostly at room temperature, and other papers' can differ from it by 1 or 2%.", "A calculated cell leaves out zero-point and thermal expansion, unless its method names them.", "The starting structure is a measured one from the Crystallography Open Database, with 30 atoms in the primitive cell.", "A method without structure_from relaxed the crystal itself. Its time sums all of its runs on this crystal, with any search of magnetic orders. A method with structure_from starts from that ground state, whose runs its time leaves out, and so does one with relaxed_again_from, which then relaxes the crystal by its own method. Runs on elements and free atoms, which many crystals share, are mostly left out too. Machines differ, so like runs' times can differ severalfold. K-points are counted before symmetry."], "measured": [{"quantity": "volume", "value": 27.61, "conditions": "at 215 K", "source": "Bugaris and Ibers, Acta Crystallographica E, 2008; COD 2219453"}, {"quantity": "a", "value": 14.063, "conditions": "at 215 K", "source": "Bugaris and Ibers, Acta Crystallographica E, 2008; COD 2219453"}, {"quantity": "c", "value": 4.189, "conditions": "at 215 K", "source": "Bugaris and Ibers, Acta Crystallographica E, 2008; COD 2219453"}], "calculated": {"the local density approximation": [{"method": "LDA", "program": "our DFT code", "values": {"volume": 25.82, "a": 13.75, "c": 4.097}, "minus_measured": {"volume": -1.79, "a": -0.313, "c": -0.092}, "volume_above_measured_percent": -6.5, "vCPU_hours": 0.53, "longest_run": "Our DFT code, LDA single point with band energies (30 atoms, 32 k-points, bands at 45 k-points): 45 s on 16 vCPUs (Intel Xeon)"}], "GGAs": [{"method": "AM05", "program": "VASP 6.6.1", "values": {"volume": 27.71, "a": 14.084, "c": 4.191}, "minus_measured": {"volume": 0.1, "a": 0.021, "c": 0.002}, "volume_above_measured_percent": 0.3}, {"method": "BLYP", "program": "our DFT code", "values": {"volume": 31.92, "a": 14.797, "c": 4.374}, "minus_measured": {"volume": 4.31, "a": 0.734, "c": 0.185}, "volume_above_measured_percent": 15.6, "vCPU_hours": 0.69, "longest_run": "Our DFT code, BLYP single point with band energies (30 atoms, 32 k-points, bands at 42 k-points): 58 s on 16 vCPUs (Intel Xeon)"}, {"method": "PBE", "program": "VASP 6.6.1", "values": {"volume": 29.2, "a": 14.341, "c": 4.258}, "minus_measured": {"volume": 1.59, "a": 0.278, "c": 0.069}, "volume_above_measured_percent": 5.7}, {"method": "PBE", "program": "our DFT code", "values": {"volume": 29.16, "a": 14.337, "c": 4.257}, "minus_measured": {"volume": 1.55, "a": 0.274, "c": 0.068}, "volume_above_measured_percent": 5.6, "vCPU_hours": 0.85, "longest_run": "Our DFT code, PBE relaxation (30 atoms, 20 k-points, 7 steps): 66 s on 16 vCPUs (Intel Xeon)"}, {"method": "PBEsol", "program": "our DFT code", "values": {"volume": 26.97, "a": 13.956, "c": 4.155}, "minus_measured": {"volume": -0.64, "a": -0.107, "c": -0.034}, "volume_above_measured_percent": -2.3, "vCPU_hours": 0.58, "longest_run": "Our DFT code, PBEsol single point with band energies (30 atoms, 32 k-points, bands at 45 k-points): 51 s on 16 vCPUs (Intel Xeon)"}, {"method": "PBEsol", "program": "VASP 6.6.1", "values": {"volume": 27.01, "a": 13.96, "c": 4.157}, "minus_measured": {"volume": -0.6, "a": -0.103, "c": -0.032}, "volume_above_measured_percent": -2.2}, {"method": "revPBE", "program": "our DFT code", "values": {"volume": 30.79, "a": 14.613, "c": 4.326}, "minus_measured": {"volume": 3.18, "a": 0.55, "c": 0.137}, "volume_above_measured_percent": 11.5, "vCPU_hours": 1.3, "longest_run": "Our DFT code, revPBE single point with band energies (30 atoms, 32 k-points, bands at 42 k-points): 2.2 min on 16 vCPUs (Intel Xeon)"}, {"method": "RPBE", "program": "our DFT code", "values": {"volume": 31.43, "a": 14.718, "c": 4.352}, "minus_measured": {"volume": 3.82, "a": 0.655, "c": 0.163}, "volume_above_measured_percent": 13.8, "vCPU_hours": 0.68, "longest_run": "Our DFT code, RPBE single point with band energies (30 atoms, 32 k-points, bands at 42 k-points): 78 s on 16 vCPUs (Intel Xeon)"}], "GGAs with dispersion forces": [{"method": "BEEF-vdW", "program": "VASP 6.6.1", "values": {"volume": 30.13, "a": 14.496, "c": 4.301}, "minus_measured": {"volume": 2.52, "a": 0.433, "c": 0.112}, "volume_above_measured_percent": 9.1}, {"method": "optB86b-vdW", "program": "VASP 6.6.1", "values": {"volume": 27.68, "a": 14.077, "c": 4.191}, "minus_measured": {"volume": 0.07, "a": 0.014, "c": 0.002}, "volume_above_measured_percent": 0.2}, {"method": "optB88-vdW", "program": "VASP 6.6.1", "values": {"volume": 28.31, "a": 14.182, "c": 4.222}, "minus_measured": {"volume": 0.7, "a": 0.119, "c": 0.033}, "volume_above_measured_percent": 2.5}, {"method": "PBE+D3", "program": "our DFT code", "values": {"volume": 27.59, "a": 14.067, "c": 4.184}, "minus_measured": {"volume": -0.02, "a": 0.004, "c": -0.005}, "volume_above_measured_percent": -0.1, "vCPU_hours": 0.54, "longest_run": "Our DFT code, PBE+D3 single point with band energies (30 atoms, 32 k-points, bands at 45 k-points): 50 s on 16 vCPUs (Intel Xeon)"}, {"method": "rev-vdW-DF2", "program": "VASP 6.6.1", "values": {"volume": 27.84, "a": 14.104, "c": 4.199}, "minus_measured": {"volume": 0.23, "a": 0.041, "c": 0.01}, "volume_above_measured_percent": 0.8}, {"method": "revPBE+D3", "program": "our DFT code", "values": {"volume": 27.48, "a": 14.055, "c": 4.174}, "minus_measured": {"volume": -0.13, "a": -0.008, "c": -0.015}, "volume_above_measured_percent": -0.5, "vCPU_hours": 0.82, "longest_run": "Our DFT code, revPBE+D3 single point with band energies (30 atoms, 32 k-points, bands at 45 k-points): 1.8 min on 16 vCPUs (Intel Xeon)"}, {"method": "rVV10", "program": "VASP 6.6.1", "values": {"volume": 28.65, "a": 14.246, "c": 4.235}, "minus_measured": {"volume": 1.04, "a": 0.183, "c": 0.046}, "volume_above_measured_percent": 3.8}, {"method": "vdW-DF-cx", "program": "VASP 6.6.1", "values": {"volume": 27.18, "a": 13.988, "c": 4.168}, "minus_measured": {"volume": -0.43, "a": -0.075, "c": -0.021}, "volume_above_measured_percent": -1.6}, {"method": "vdW-DF2", "program": "VASP 6.6.1", "values": {"volume": 31.62, "a": 14.735, "c": 4.368}, "minus_measured": {"volume": 4.01, "a": 0.672, "c": 0.179}, "volume_above_measured_percent": 14.5}, {"method": "vdW-DF3-opt2", "program": "VASP 6.6.1", "values": {"volume": 27.6, "a": 14.066, "c": 4.186}, "minus_measured": {"volume": -0.01, "a": 0.003, "c": -0.003}, "volume_above_measured_percent": 0.0}], "meta-GGAs": [{"method": "LAK", "program": "VASP 6.6.1", "values": {"volume": 29.62, "a": 14.419, "c": 4.274}, "minus_measured": {"volume": 2.01, "a": 0.356, "c": 0.085}, "volume_above_measured_percent": 7.3}, {"method": "MS2", "program": "VASP 6.6.1", "values": {"volume": 27.92, "a": 14.103, "c": 4.211}, "minus_measured": {"volume": 0.31, "a": 0.04, "c": 0.022}, "volume_above_measured_percent": 1.1}, {"method": "revTPSS", "program": "VASP 6.6.1", "values": {"volume": 28.1, "a": 14.136, "c": 4.219}, "minus_measured": {"volume": 0.49, "a": 0.073, "c": 0.03}, "volume_above_measured_percent": 1.8}, {"method": "r²SCAN", "program": "our DFT code", "values": {"volume": 28.07, "a": 14.145, "c": 4.21}, "minus_measured": {"volume": 0.46, "a": 0.082, "c": 0.021}, "volume_above_measured_percent": 1.7, "vCPU_hours": 0.86, "longest_run": "Our DFT code, r²SCAN single point (30 atoms, 81 k-points): 56 s on 16 vCPUs (Intel Xeon)"}, {"method": "r²SCAN", "program": "VASP 6.6.1", "values": {"volume": 28.07, "a": 14.144, "c": 4.209}, "minus_measured": {"volume": 0.46, "a": 0.081, "c": 0.02}, "volume_above_measured_percent": 1.6}, {"method": "r²SCAN", "program": "ABINIT 10.8.3", "values": {"volume": 28.2, "a": 14.163, "c": 4.218}, "minus_measured": {"volume": 0.59, "a": 0.1, "c": 0.029}, "volume_above_measured_percent": 2.1}, {"method": "r²SCAN+D3", "program": "our DFT code", "values": {"volume": 27.43, "a": 14.036, "c": 4.177}, "minus_measured": {"volume": -0.18, "a": -0.027, "c": -0.012}, "volume_above_measured_percent": -0.7, "vCPU_hours": 0.75, "longest_run": "Our DFT code, r²SCAN+D3 single point with band energies (30 atoms, 32 k-points, bands at 45 k-points): 62 s on 16 vCPUs (AMD EPYC)"}, {"method": "r²SCAN+D4", "program": "our DFT code", "values": {"volume": 27.63, "a": 14.069, "c": 4.188}, "minus_measured": {"volume": 0.02, "a": 0.006, "c": -0.001}, "volume_above_measured_percent": 0.1, "vCPU_hours": 0.72, "longest_run": "Our DFT code, r²SCAN+D4 single point with band energies (30 atoms, 32 k-points, bands at 45 k-points): 55 s on 16 vCPUs (AMD EPYC)"}, {"method": "r²SCAN+rVV10", "program": "our DFT code", "values": {"volume": 27.29, "a": 14.006, "c": 4.173}, "minus_measured": {"volume": -0.32, "a": -0.057, "c": -0.016}, "volume_above_measured_percent": -1.2, "vCPU_hours": 1.6, "longest_run": "Our DFT code, r²SCAN+rVV10 relaxation (30 atoms, 20 k-points, 7 steps): 2.0 min on 16 vCPUs (Intel Xeon)"}, {"method": "r²SCAN-L", "program": "VASP 6.6.1", "values": {"volume": 28.39, "a": 14.2, "c": 4.224}, "minus_measured": {"volume": 0.78, "a": 0.137, "c": 0.035}, "volume_above_measured_percent": 2.8}, {"method": "SCAN", "program": "VASP 6.6.1", "values": {"volume": 27.73, "a": 14.083, "c": 4.194}, "minus_measured": {"volume": 0.12, "a": 0.02, "c": 0.005}, "volume_above_measured_percent": 0.4}], "hybrid functionals": [{"method": "B3LYP", "program": "our DFT code", "values": {"volume": 30.41, "a": 14.553, "c": 4.307}, "minus_measured": {"volume": 2.8, "a": 0.49, "c": 0.118}, "volume_above_measured_percent": 10.1, "vCPU_hours": 3.8, "longest_run": "Our DFT code, B3LYP relaxation (30 atoms, 12 k-points, 6 steps): 2.7 min on 32 vCPUs (AMD EPYC)"}, {"method": "HSE06", "program": "our DFT code", "values": {"volume": 28.3, "a": 14.194, "c": 4.214}, "minus_measured": {"volume": 0.69, "a": 0.131, "c": 0.025}, "volume_above_measured_percent": 2.5, "vCPU_hours": 2.9, "longest_run": "Our DFT code, HSE06 relaxation (30 atoms, 12 k-points, 5 steps): 2.0 min on 32 vCPUs (Intel Xeon)"}, {"method": "HSE06", "program": "VASP 6.6.1", "values": {"volume": 28.33, "a": 14.198, "c": 4.216}, "minus_measured": {"volume": 0.72, "a": 0.135, "c": 0.027}, "volume_above_measured_percent": 2.6}, {"method": "HSE06+D3", "program": "our DFT code", "values": {"volume": 26.56, "a": 13.89, "c": 4.13}, "minus_measured": {"volume": -1.05, "a": -0.173, "c": -0.059}, "volume_above_measured_percent": -3.8, "vCPU_hours": 3.6, "longest_run": "Our DFT code, HSE06+D3 relaxation (30 atoms, 12 k-points, 6 steps): 3.0 min on 32 vCPUs (AMD EPYC)"}, {"method": "HSEsol", "program": "our DFT code", "values": {"volume": 26.89, "a": 13.944, "c": 4.149}, "minus_measured": {"volume": -0.72, "a": -0.119, "c": -0.04}, "volume_above_measured_percent": -2.6, "vCPU_hours": 7.0, "longest_run": "Our DFT code, HSEsol relaxation (30 atoms, 12 k-points, 5 steps): 9.4 min on 32 vCPUs (AMD EPYC)"}, {"method": "PBE0", "program": "our DFT code", "values": {"volume": 28.22, "a": 14.18, "c": 4.211}, "minus_measured": {"volume": 0.61, "a": 0.117, "c": 0.022}, "volume_above_measured_percent": 2.2, "vCPU_hours": 2.7, "longest_run": "Our DFT code, PBE0 relaxation (30 atoms, 12 k-points, 5 steps): 2.4 min on 32 vCPUs (AMD EPYC)"}, {"method": "r²SCAN0", "program": "our DFT code", "values": {"volume": 27.69, "a": 14.083, "c": 4.189}, "minus_measured": {"volume": 0.08, "a": 0.02, "c": 0.0}, "volume_above_measured_percent": 0.3, "vCPU_hours": 2.6, "longest_run": "Our DFT code, r²SCAN0 relaxation (30 atoms, 12 k-points, 5 steps): 2.4 min on 32 vCPUs (Intel Xeon)"}, {"method": "r²SCANh", "program": "our DFT code", "values": {"volume": 27.93, "a": 14.12, "c": 4.203}, "minus_measured": {"volume": 0.32, "a": 0.057, "c": 0.014}, "volume_above_measured_percent": 1.2, "vCPU_hours": 2.3, "longest_run": "Our DFT code, r²SCANh relaxation (30 atoms, 12 k-points, 6 steps): 2.1 min on 32 vCPUs (Intel Xeon)"}]}, "without_a_value": [{"methods": ["OFR2 in VASP"], "why": "Our set-up doesn't run it."}]}